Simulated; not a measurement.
{"formula": "Pd", "space_group": "Fm-3m", "property": "thermal expansion", "units": {"linear thermal expansion": "10⁻⁶/K"}, "notes": ["The starting structure is a measured one from the Crystallography Open Database, with 1 atom in the primitive cell.", "Each ground state has the lowest of a few collinear magnetic orders, which needn't be the real crystal's.", "A method without structure_from relaxed the crystal itself. Its time sums all of its runs on this crystal, with any search of magnetic orders. A method with structure_from starts from that ground state, whose runs its time leaves out, and so does one with relaxed_again_from, which then relaxes the crystal by its own method. Runs on elements and free atoms, which many crystals share, are mostly left out too. Machines differ, so like runs' times can differ severalfold. K-points are counted before symmetry."], "measured": [{"quantity": "linear thermal expansion", "value": 11.6, "conditions": "at 293 K, from a compilation of the literature", "source": "assessed by Corruccini and Gniewek, NBS Monograph 29, 1961"}], "calculated": {"learned potentials": [{"method": "PET-OMat, quasi-harmonic to first order, on a structure that the potential relaxed and DFT didn't, at 300 K", "program": "the learned potential PET-OMat", "relaxed_again_from": "r²SCAN", "calculation": "quasi-harmonic phonons in a learned potential", "notes": ["This first-order formula was chosen here over the full quasi-harmonic one because it matched measured expansions better, and this crystal may have been among those compared."], "values": {"linear thermal expansion": 13.0}, "minus_measured": {"linear thermal expansion": 1.4}, "vCPU_hours": 0.038, "longest_run": "The learned potential PET-OMat, relaxation, and quasi-harmonic phonons in supercells (1-atom unit cell): 24 s on 4 vCPUs (AMD EPYC)"}], "GGAs": [{"method": "PBEsol, quasi-harmonic to first order, at 300 K, on the crystal relaxed again in that", "program": "The DFT code; the learned potential PET-OMAD; the learned potential PET-MAD; the learned potential PET-OMat", "relaxed_again_from": "r²SCAN", "calculation": "quasi-harmonic phonons", "notes": ["Learned potentials only chose its wavevectors and screened its stability.", "This first-order formula was chosen here over the full quasi-harmonic one because it matched measured expansions better, and this crystal may have been among those compared."], "values": {"linear thermal expansion": 10.8}, "minus_measured": {"linear thermal expansion": -0.8}, "vCPU_hours": 0.27, "longest_run": "PBEsol single point (6 atoms, 7×7×7 k-mesh): 17 s on 4 vCPUs (Intel Xeon)"}], "meta-GGAs": [{"method": "r²SCAN, quasi-harmonic to first order, at 300 K", "program": "The DFT code; the learned potential PET-OMat", "structure_from": "r²SCAN", "calculation": "quasi-harmonic phonons", "magnetic_order_of_its_ground_state": "ferromagnetic", "notes": ["Learned potentials only chose its wavevectors and screened its stability.", "This first-order formula was chosen here over the full quasi-harmonic one because it matched measured expansions better, and this crystal may have been among those compared."], "values": {"linear thermal expansion": 12.0}, "minus_measured": {"linear thermal expansion": 0.4}, "vCPU_hours": 1.5, "longest_run": "r²SCAN single point (6 atoms, 288 k-points, spin-polarised): 2.4 min on 4 vCPUs (Intel Xeon)"}]}, "without_a_value": [{"methods": ["quasi-harmonic phonons in a learned potential (potential: PET-MAD), on r²SCAN"], "why": "Our set-up doesn't run it: PET-MAD learned from calculations without spin."}, {"methods": ["quasi-harmonic phonons in a learned potential (potential: PET-OMAD), on r²SCAN"], "why": "Our set-up doesn't run it: PET-OMAD learned from calculations without spin."}]}